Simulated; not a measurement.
{"formula": "Cs2HgSn3S8", "space_group": "P2_12_12_1", "property": "cell", "units": {"volume": "Å³ per atom", "a": "Å", "b": "Å", "c": "Å"}, "notes": ["The measured volume is a single paper's, mostly at room temperature, and other papers' can differ from it by 1 or 2%.", "A calculated cell leaves out zero-point and thermal expansion, unless its method names them.", "The starting structure is a measured one from the Crystallography Open Database, with 56 atoms in the primitive cell.", "A method without structure_from relaxed the crystal itself. Its time sums all of its runs on this crystal, with any search of magnetic orders. A method with structure_from starts from that ground state, whose runs its time leaves out, and so does one with relaxed_again_from, which then relaxes the crystal by its own method. Runs on elements and free atoms, which many crystals share, are mostly left out too. Machines differ, so like runs' times can differ severalfold. K-points are counted before symmetry."], "caution": "Some of these results are doubtful; see the notes after them.", "measured": [{"quantity": "volume", "value": 30.25, "conditions": "at an unlisted temperature", "source": "Morris et al., Chemistry of Materials, 2013; COD 4001814"}, {"quantity": "a", "value": 7.667, "conditions": "at an unlisted temperature", "source": "Morris et al., Chemistry of Materials, 2013; COD 4001814"}, {"quantity": "b", "value": 12.341, "conditions": "at an unlisted temperature", "source": "Morris et al., Chemistry of Materials, 2013; COD 4001814"}, {"quantity": "c", "value": 17.901, "conditions": "at an unlisted temperature", "source": "Morris et al., Chemistry of Materials, 2013; COD 4001814"}], "calculated": {"the local density approximation": [{"method": "LDA", "program": "our DFT code", "values": {"volume": 27.75, "a": 7.524, "b": 11.701, "c": 17.654}, "minus_measured": {"volume": -2.5, "a": -0.143, "b": -0.64, "c": -0.247}, "volume_above_measured_percent": -8.2, "vCPU_hours": 1.5, "longest_run": "Our DFT code, LDA single point (56 atoms, 36 k-points): 94 s on 16 vCPUs (Intel Xeon)"}], "GGAs": [{"method": "AM05", "program": "VASP 6.6.1", "caution": "Some of these results are doubtful; see the notes after them.", "values": {"volume": 34.18, "a": 7.81, "b": 13.552, "c": 18.086}, "minus_measured": {"volume": 3.93, "a": 0.143, "b": 1.211, "c": 0.185}, "volume_above_measured_percent": 13.0}, {"method": "BLYP", "program": "our DFT code", "caution": "Some of these results are doubtful; see the notes after them.", "values": {"volume": 39.66}, "minus_measured": {"volume": 9.41}, "volume_above_measured_percent": 31.1, "vCPU_hours": 3.0, "longest_run": "Our DFT code, BLYP single point with band energies (56 atoms, 6 k-points, bands at 69 k-points): 6.0 min on 16 vCPUs (Intel Xeon)"}, {"method": "PBE", "program": "VASP 6.6.1", "values": {"volume": 34.86, "a": 7.892, "b": 13.503, "c": 18.317}, "minus_measured": {"volume": 4.61, "a": 0.225, "b": 1.162, "c": 0.416}, "volume_above_measured_percent": 15.3}, {"method": "PBE", "program": "our DFT code", "values": {"volume": 34.86, "a": 7.897, "b": 13.55, "c": 18.247}, "minus_measured": {"volume": 4.61, "a": 0.23, "b": 1.209, "c": 0.346}, "volume_above_measured_percent": 15.3, "vCPU_hours": 1.7, "longest_run": "Our DFT code, PBE single point with band energies (56 atoms, 6 k-points, bands at 31 k-points): 2.6 min on 16 vCPUs (Intel Xeon)"}, {"method": "PBEsol", "program": "our DFT code", "values": {"volume": 30.35, "a": 7.684, "b": 12.35, "c": 17.909}, "minus_measured": {"volume": 0.1, "a": 0.017, "b": 0.009, "c": 0.008}, "volume_above_measured_percent": 0.3, "vCPU_hours": 1.3, "longest_run": "Our DFT code, PBEsol single point with band energies (56 atoms, 8 k-points, bands at 4 k-points): 65 s on 16 vCPUs (Intel Xeon)"}, {"method": "PBEsol", "program": "VASP 6.6.1", "values": {"volume": 30.36, "a": 7.678, "b": 12.338, "c": 17.948}, "minus_measured": {"volume": 0.11, "a": 0.011, "b": -0.003, "c": 0.047}, "volume_above_measured_percent": 0.4}, {"method": "revPBE", "program": "our DFT code", "caution": "Some of these results are doubtful; see the notes after them.", "values": {"volume": 39.17}, "minus_measured": {"volume": 8.92}, "volume_above_measured_percent": 29.5, "vCPU_hours": 4.8, "longest_run": "Our DFT code, revPBE single point with band energies (56 atoms, 6 k-points, bands at 69 k-points): 11 min on 16 vCPUs (Intel Xeon)"}, {"method": "RPBE", "program": "our DFT code", "caution": "Some of these results are doubtful; see the notes after them.", "values": {"volume": 39.54}, "minus_measured": {"volume": 9.29}, "volume_above_measured_percent": 30.7, "vCPU_hours": 2.8, "longest_run": "Our DFT code, RPBE single point with band energies (56 atoms, 6 k-points, bands at 27 k-points): 4.2 min on 16 vCPUs (Intel Xeon)"}], "GGAs with dispersion forces": [{"method": "BEEF-vdW", "program": "VASP 6.6.1", "values": {"volume": 34.58, "a": 7.933, "b": 13.234, "c": 18.447}, "minus_measured": {"volume": 4.33, "a": 0.266, "b": 0.893, "c": 0.546}, "volume_above_measured_percent": 14.3}, {"method": "optB86b-vdW", "program": "VASP 6.6.1", "values": {"volume": 30.03, "a": 7.676, "b": 12.154, "c": 18.028}, "minus_measured": {"volume": -0.22, "a": 0.009, "b": -0.187, "c": 0.127}, "volume_above_measured_percent": -0.7}, {"method": "optB88-vdW", "program": "VASP 6.6.1", "values": {"volume": 30.6, "a": 7.72, "b": 12.23, "c": 18.148}, "minus_measured": {"volume": 0.35, "a": 0.053, "b": -0.111, "c": 0.247}, "volume_above_measured_percent": 1.2}, {"method": "PBE+D3", "program": "our DFT code", "values": {"volume": 30.21, "a": 7.692, "b": 12.224, "c": 17.99}, "minus_measured": {"volume": -0.04, "a": 0.025, "b": -0.117, "c": 0.089}, "volume_above_measured_percent": -0.1, "vCPU_hours": 1.6, "longest_run": "Our DFT code, PBE+D3 single point (56 atoms, 6 k-points, spin-polarised): 2.1 min on 16 vCPUs (Intel Xeon)"}, {"method": "rev-vdW-DF2", "program": "VASP 6.6.1", "values": {"volume": 30.26, "a": 7.694, "b": 12.186, "c": 18.071}, "minus_measured": {"volume": 0.01, "a": 0.027, "b": -0.155, "c": 0.17}, "volume_above_measured_percent": 0.0}, {"method": "revPBE+D3", "program": "our DFT code", "values": {"volume": 29.76, "a": 7.663, "b": 12.104, "c": 17.965}, "minus_measured": {"volume": -0.49, "a": -0.004, "b": -0.237, "c": 0.064}, "volume_above_measured_percent": -1.6, "vCPU_hours": 1.2, "longest_run": "Our DFT code, revPBE+D3 relaxation (56 atoms, 6 k-points, 7 steps): 80 s on 16 vCPUs (Intel Xeon)"}, {"method": "rVV10", "program": "VASP 6.6.1", "values": {"volume": 30.5, "a": 7.726, "b": 12.128, "c": 18.226}, "minus_measured": {"volume": 0.25, "a": 0.059, "b": -0.213, "c": 0.325}, "volume_above_measured_percent": 0.8}, {"method": "vdW-DF-cx", "program": "VASP 6.6.1", "values": {"volume": 29.75, "a": 7.647, "b": 12.132, "c": 17.959}, "minus_measured": {"volume": -0.5, "a": -0.02, "b": -0.209, "c": 0.058}, "volume_above_measured_percent": -1.6}, {"method": "vdW-DF2", "program": "VASP 6.6.1", "values": {"volume": 33.93, "a": 7.96, "b": 12.74, "c": 18.738}, "minus_measured": {"volume": 3.68, "a": 0.293, "b": 0.399, "c": 0.837}, "volume_above_measured_percent": 12.2}, {"method": "vdW-DF3-opt2", "program": "VASP 6.6.1", "values": {"volume": 29.88, "a": 7.67, "b": 12.097, "c": 18.032}, "minus_measured": {"volume": -0.37, "a": 0.003, "b": -0.244, "c": 0.131}, "volume_above_measured_percent": -1.2}], "meta-GGAs": [{"method": "LAK", "program": "VASP 6.6.1", "values": {"volume": 32.4, "a": 7.844, "b": 12.614, "c": 18.339}, "minus_measured": {"volume": 2.15, "a": 0.177, "b": 0.273, "c": 0.438}, "volume_above_measured_percent": 7.1}, {"method": "MS2", "program": "VASP 6.6.1", "values": {"volume": 32.68, "a": 7.797, "b": 12.971, "c": 18.095}, "minus_measured": {"volume": 2.43, "a": 0.13, "b": 0.63, "c": 0.194}, "volume_above_measured_percent": 8.1}, {"method": "r²SCAN", "program": "our DFT code", "values": {"volume": 32.1, "a": 7.783, "b": 12.757, "c": 18.103}, "minus_measured": {"volume": 1.85, "a": 0.116, "b": 0.416, "c": 0.202}, "volume_above_measured_percent": 6.1, "vCPU_hours": 1.3, "longest_run": "Our DFT code, r²SCAN relaxation (56 atoms, 6 k-points, 7 steps): 66 s on 16 vCPUs (Intel Xeon)"}, {"method": "r²SCAN", "program": "VASP 6.6.1", "values": {"volume": 32.13, "a": 7.782, "b": 12.748, "c": 18.138}, "minus_measured": {"volume": 1.88, "a": 0.115, "b": 0.407, "c": 0.237}, "volume_above_measured_percent": 6.2}, {"method": "r²SCAN+D3", "program": "our DFT code", "values": {"volume": 30.42, "a": 7.699, "b": 12.301, "c": 17.987}, "minus_measured": {"volume": 0.17, "a": 0.032, "b": -0.04, "c": 0.086}, "volume_above_measured_percent": 0.6, "vCPU_hours": 1.1, "longest_run": "Our DFT code, r²SCAN+D3 single point with band energies (56 atoms, 8 k-points, bands at 27 k-points): 74 s on 16 vCPUs (AMD EPYC)"}, {"method": "r²SCAN+D4", "program": "our DFT code", "values": {"volume": 30.86, "a": 7.724, "b": 12.414, "c": 18.023}, "minus_measured": {"volume": 0.61, "a": 0.057, "b": 0.073, "c": 0.122}, "volume_above_measured_percent": 2.0, "vCPU_hours": 1.5, "longest_run": "Our DFT code, r²SCAN+D4 single point with band energies (56 atoms, 8 k-points, bands at 27 k-points): 97 s on 16 vCPUs (AMD EPYC)"}, {"method": "r²SCAN+rVV10", "program": "our DFT code", "values": {"volume": 30.09, "a": 7.676, "b": 12.216, "c": 17.966}, "minus_measured": {"volume": -0.16, "a": 0.009, "b": -0.125, "c": 0.065}, "volume_above_measured_percent": -0.5, "vCPU_hours": 0.99, "longest_run": "Our DFT code, r²SCAN+rVV10 single point with band energies (56 atoms, 8 k-points, bands at 27 k-points): 53 s on 16 vCPUs (AMD EPYC)"}, {"method": "SCAN", "program": "VASP 6.6.1", "values": {"volume": 31.51, "a": 7.739, "b": 12.602, "c": 18.094}, "minus_measured": {"volume": 1.26, "a": 0.072, "b": 0.261, "c": 0.193}, "volume_above_measured_percent": 4.2}], "hybrid functionals": [{"method": "B3LYP", "program": "our DFT code", "caution": "Some of these results are doubtful; see the notes after them.", "values": {"volume": 37.45}, "minus_measured": {"volume": 7.2}, "volume_above_measured_percent": 23.8, "vCPU_hours": 7.3, "longest_run": "Our DFT code, B3LYP relaxation (56 atoms, 4 k-points, 9 steps): 6.3 min on 32 vCPUs (AMD EPYC)"}, {"method": "HSE06", "program": "our DFT code", "values": {"volume": 34.06, "a": 7.84, "b": 13.426, "c": 18.119}, "minus_measured": {"volume": 3.81, "a": 0.173, "b": 1.085, "c": 0.218}, "volume_above_measured_percent": 12.6, "vCPU_hours": 8.0, "longest_run": "Our DFT code, HSE06 single point with band energies (56 atoms, 4 k-points, bands at 2 k-points): 5.0 min on 32 vCPUs (Intel Xeon)"}, {"method": "HSE06", "program": "VASP 6.6.1", "values": {"volume": 34.23, "a": 7.869, "b": 13.431, "c": 18.136}, "minus_measured": {"volume": 3.98, "a": 0.202, "b": 1.09, "c": 0.235}, "volume_above_measured_percent": 13.2}, {"method": "HSE06+D3", "program": "our DFT code", "values": {"volume": 28.98, "a": 7.609, "b": 11.999, "c": 17.773}, "minus_measured": {"volume": -1.27, "a": -0.058, "b": -0.342, "c": -0.128}, "volume_above_measured_percent": -4.2, "vCPU_hours": 3.6, "longest_run": "Our DFT code, HSE06+D3 relaxation (56 atoms, 4 k-points, 9 steps): 2.7 min on 32 vCPUs (AMD EPYC)"}, {"method": "HSEsol", "program": "our DFT code", "values": {"volume": 30.94, "a": 7.698, "b": 12.585, "c": 17.886}, "minus_measured": {"volume": 0.69, "a": 0.031, "b": 0.244, "c": -0.015}, "volume_above_measured_percent": 2.3, "vCPU_hours": 33, "longest_run": "Our DFT code, HSEsol relaxation (56 atoms, 4 k-points, 8 steps): 38 min on 32 vCPUs (AMD EPYC)"}, {"method": "PBE0", "program": "our DFT code", "values": {"volume": 33.95, "a": 7.833, "b": 13.408, "c": 18.103}, "minus_measured": {"volume": 3.7, "a": 0.166, "b": 1.067, "c": 0.202}, "volume_above_measured_percent": 12.3, "vCPU_hours": 8.9, "longest_run": "Our DFT code, PBE0 single point with band energies (56 atoms, 4 k-points, bands at 2 k-points): 8.5 min on 32 vCPUs (Intel Xeon)"}, {"method": "r²SCAN0", "program": "our DFT code", "values": {"volume": 31.97, "a": 7.763, "b": 12.788, "c": 18.037}, "minus_measured": {"volume": 1.72, "a": 0.096, "b": 0.447, "c": 0.136}, "volume_above_measured_percent": 5.7, "vCPU_hours": 6.9, "longest_run": "Our DFT code, r²SCAN0 relaxation (56 atoms, 4 k-points, 7 steps): 5.0 min on 32 vCPUs (AMD EPYC)"}, {"method": "r²SCANh", "program": "our DFT code", "values": {"volume": 32.09, "a": 7.774, "b": 12.779, "c": 18.091}, "minus_measured": {"volume": 1.84, "a": 0.107, "b": 0.438, "c": 0.19}, "volume_above_measured_percent": 6.1, "vCPU_hours": 6.5, "longest_run": "Our DFT code, r²SCANh relaxation (56 atoms, 4 k-points, 8 steps): 5.3 min on 32 vCPUs (AMD EPYC)"}]}, "without_a_value": [{"methods": ["r²SCAN in ABINIT"], "why": "It gave no result. Our own script stopped ABINIT's run of band energies, because its log had been silent for 30 minutes. But ABINIT logs only the first k-point of such a run, so it was probably still working. That is listed as an error, though the stop was ours."}, {"methods": ["revTPSS in VASP"], "why": "Our set-up doesn't run it."}, {"methods": ["r²SCAN-L in VASP"], "why": "Our set-up doesn't run it."}, {"methods": ["OFR2 in VASP"], "why": "Our set-up doesn't run it."}], "notes_on_the_results": {"notes_on_several_methods": [{"methods": ["AM05", "BLYP", "revPBE", "RPBE", "B3LYP"], "note": "Its relaxation moved far from the starting structure, so its bonding may differ from the real crystal's."}]}}